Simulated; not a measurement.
{"formula": "Tc", "space_group": "P6_3/mmc", "property": "cell", "units": {"volume": "Å³ per atom", "a": "Å", "c": "Å"}, "notes": ["The measured volume is a single paper's, mostly at room temperature, and other papers' can differ from it by 1 or 2%.", "A calculated cell leaves out zero-point and thermal expansion, unless its method names them.", "The starting structure is a measured one from the Crystallography Open Database, with 2 atoms in the primitive cell.", "A method without structure_from relaxed the crystal itself. Its time sums all of its runs on this crystal, with any search of magnetic orders. A method with structure_from starts from that ground state, whose runs its time leaves out, and so does one with relaxed_again_from, which then relaxes the crystal by its own method. Runs on elements and free atoms, which many crystals share, are mostly left out too. Machines differ, so like runs' times can differ severalfold. K-points are counted before symmetry."], "measured": [{"quantity": "volume", "value": 14.3, "conditions": "at an unlisted temperature", "source": "Trzebiatowski and Rudzinski, Journal of the Less-Common Metals 6, 244, 1964; COD 1541062"}, {"quantity": "a", "value": 2.74, "conditions": "at an unlisted temperature", "source": "Trzebiatowski and Rudzinski, Journal of the Less-Common Metals 6, 244, 1964; COD 1541062"}, {"quantity": "c", "value": 4.398, "conditions": "at an unlisted temperature", "source": "Trzebiatowski and Rudzinski, Journal of the Less-Common Metals 6, 244, 1964; COD 1541062"}], "calculated": {"the local density approximation": [{"method": "LDA", "program": "our DFT code", "values": {"volume": 13.77, "a": 2.71, "c": 4.331}, "minus_measured": {"volume": -0.53, "a": -0.03, "c": -0.067}, "volume_above_measured_percent": -3.7, "vCPU_hours": 0.036, "longest_run": "Our DFT code, LDA relaxation (2 atoms, 8,640 k-points, 5 steps): 12 s on 4 vCPUs (AMD EPYC)"}], "GGAs": [{"method": "AM05", "program": "VASP 6.6.1", "values": {"volume": 13.93, "a": 2.718, "c": 4.354}, "minus_measured": {"volume": -0.37, "a": -0.022, "c": -0.044}, "volume_above_measured_percent": -2.5}, {"method": "BLYP", "program": "our DFT code", "values": {"volume": 15.06, "a": 2.795, "c": 4.454}, "minus_measured": {"volume": 0.76, "a": 0.055, "c": 0.056}, "volume_above_measured_percent": 5.3, "vCPU_hours": 0.067, "longest_run": "Our DFT code, BLYP relaxation (2 atoms, 3,888 k-points, 8 steps): 14 s on 4 vCPUs (AMD EPYC)"}, {"method": "PBE", "program": "our DFT code", "values": {"volume": 14.44, "a": 2.752, "c": 4.402}, "minus_measured": {"volume": 0.14, "a": 0.012, "c": 0.004}, "volume_above_measured_percent": 1.0, "vCPU_hours": 0.072, "longest_run": "Our DFT code, PBE single point (2 atoms, 2,250 k-points, spin-polarised, light settings): 15 s on 4 vCPUs (Intel Xeon)"}, {"method": "PBEsol", "program": "our DFT code", "values": {"volume": 14.0, "a": 2.724, "c": 4.358}, "minus_measured": {"volume": -0.3, "a": -0.016, "c": -0.04}, "volume_above_measured_percent": -2.1, "vCPU_hours": 0.076, "longest_run": "Our DFT code, PBEsol relaxation (2 atoms, 3,888 k-points, 6 steps): 24 s on 4 vCPUs (Intel Xeon)"}, {"method": "revPBE", "program": "our DFT code", "values": {"volume": 14.57, "a": 2.761, "c": 4.416}, "minus_measured": {"volume": 0.27, "a": 0.021, "c": 0.018}, "volume_above_measured_percent": 1.9, "vCPU_hours": 0.083, "longest_run": "Our DFT code, revPBE relaxation (2 atoms, 8,640 k-points, 5 steps): 30 s on 4 vCPUs (Intel Xeon)"}, {"method": "RPBE", "program": "our DFT code", "values": {"volume": 14.63, "a": 2.764, "c": 4.422}, "minus_measured": {"volume": 0.33, "a": 0.024, "c": 0.024}, "volume_above_measured_percent": 2.3, "vCPU_hours": 0.083, "longest_run": "Our DFT code, RPBE single point (4 atoms, 1,280 k-points, spin-polarised, light settings): 20 s on 4 vCPUs (Intel Xeon)"}, {"method": "PBEsol, at 300 K with vibrations, on the crystal relaxed again in that", "program": "Our DFT code; the learned potential PET-OMAD; the learned potential PET-MAD; the learned potential PET-OMat", "relaxed_again_from": "r²SCAN", "calculation": "quasi-harmonic phonons", "notes": ["Learned potentials only chose its wavevectors and screened its stability."], "values": {"volume": 14.11}, "details": {"volume": "and 14.00 without them"}, "minus_measured": {"volume": -0.19}, "vCPU_hours": 0.57, "longest_run": "Our DFT code, PBEsol single point (12 atoms, 180 k-points): 49 s on 4 vCPUs (Intel Xeon)"}], "GGAs with dispersion forces": [{"method": "BEEF-vdW", "program": "VASP 6.6.1", "values": {"volume": 14.54, "a": 2.758, "c": 4.414}, "minus_measured": {"volume": 0.24, "a": 0.018, "c": 0.016}, "volume_above_measured_percent": 1.7}, {"method": "optB86b-vdW", "program": "VASP 6.6.1", "values": {"volume": 14.23, "a": 2.739, "c": 4.381}, "minus_measured": {"volume": -0.07, "a": -0.001, "c": -0.017}, "volume_above_measured_percent": -0.4}, {"method": "optB88-vdW", "program": "VASP 6.6.1", "values": {"volume": 14.47, "a": 2.756, "c": 4.401}, "minus_measured": {"volume": 0.17, "a": 0.016, "c": 0.003}, "volume_above_measured_percent": 1.2}, {"method": "PBE+D3", "program": "our DFT code", "values": {"volume": 14.09, "a": 2.73, "c": 4.368}, "minus_measured": {"volume": -0.21, "a": -0.01, "c": -0.03}, "volume_above_measured_percent": -1.4, "vCPU_hours": 0.081, "longest_run": "Our DFT code, PBE+D3 relaxation (2 atoms, 8,640 k-points, 5 steps): 30 s on 4 vCPUs (Intel Xeon)"}, {"method": "rev-vdW-DF2", "program": "VASP 6.6.1", "values": {"volume": 14.26, "a": 2.74, "c": 4.384}, "minus_measured": {"volume": -0.04, "a": 0.0, "c": -0.014}, "volume_above_measured_percent": -0.3}, {"method": "revPBE+D3", "program": "our DFT code", "values": {"volume": 13.92, "a": 2.718, "c": 4.35}, "minus_measured": {"volume": -0.38, "a": -0.022, "c": -0.048}, "volume_above_measured_percent": -2.7, "vCPU_hours": 0.05, "longest_run": "Our DFT code, revPBE+D3 relaxation (2 atoms, 8,640 k-points, 5 steps): 27 s on 4 vCPUs (Intel Xeon)"}, {"method": "rVV10", "program": "VASP 6.6.1", "values": {"volume": 14.82, "a": 2.775, "c": 4.447}, "minus_measured": {"volume": 0.52, "a": 0.035, "c": 0.049}, "volume_above_measured_percent": 3.7}, {"method": "vdW-DF-cx", "program": "VASP 6.6.1", "values": {"volume": 14.08, "a": 2.729, "c": 4.366}, "minus_measured": {"volume": -0.22, "a": -0.011, "c": -0.032}, "volume_above_measured_percent": -1.5}, {"method": "vdW-DF2", "program": "VASP 6.6.1", "values": {"volume": 15.47, "a": 2.817, "c": 4.499}, "minus_measured": {"volume": 1.17, "a": 0.077, "c": 0.101}, "volume_above_measured_percent": 8.2}, {"method": "vdW-DF3-opt2", "program": "VASP 6.6.1", "values": {"volume": 14.22, "a": 2.739, "c": 4.38}, "minus_measured": {"volume": -0.08, "a": -0.001, "c": -0.018}, "volume_above_measured_percent": -0.5}], "meta-GGAs": [{"method": "LAK", "program": "VASP 6.6.1", "values": {"volume": 14.72, "a": 2.767, "c": 4.44}, "minus_measured": {"volume": 0.42, "a": 0.027, "c": 0.042}, "volume_above_measured_percent": 2.9}, {"method": "MS2", "program": "VASP 6.6.1", "values": {"volume": 14.08, "a": 2.726, "c": 4.375}, "minus_measured": {"volume": -0.22, "a": -0.014, "c": -0.023}, "volume_above_measured_percent": -1.5}, {"method": "OFR2", "program": "VASP 6.6.1", "values": {"volume": 14.07, "a": 2.728, "c": 4.368}, "minus_measured": {"volume": -0.23, "a": -0.012, "c": -0.03}, "volume_above_measured_percent": -1.6}, {"method": "revTPSS", "program": "VASP 6.6.1", "values": {"volume": 14.08, "a": 2.726, "c": 4.373}, "minus_measured": {"volume": -0.22, "a": -0.014, "c": -0.025}, "volume_above_measured_percent": -1.6}, {"method": "r²SCAN", "program": "our DFT code", "values": {"volume": 14.2, "a": 2.736, "c": 4.38}, "minus_measured": {"volume": -0.1, "a": -0.004, "c": -0.018}, "volume_above_measured_percent": -0.7, "vCPU_hours": 0.046, "longest_run": "Our DFT code, r²SCAN relaxation (2 atoms, 8,640 k-points, 5 steps): 16 s on 4 vCPUs (AMD EPYC)"}, {"method": "r²SCAN", "program": "VASP 6.6.1", "values": {"volume": 14.21, "a": 2.736, "c": 4.383}, "minus_measured": {"volume": -0.09, "a": -0.004, "c": -0.015}, "volume_above_measured_percent": -0.6}, {"method": "r²SCAN+D3", "program": "our DFT code", "values": {"volume": 14.05, "a": 2.726, "c": 4.365}, "minus_measured": {"volume": -0.25, "a": -0.014, "c": -0.033}, "volume_above_measured_percent": -1.7, "vCPU_hours": 0.053, "longest_run": "Our DFT code, r²SCAN+D3 relaxation (2 atoms, 8,640 k-points, 5 steps): 16 s on 4 vCPUs (AMD EPYC)"}, {"method": "r²SCAN+D4", "program": "our DFT code", "values": {"volume": 14.12, "a": 2.731, "c": 4.372}, "minus_measured": {"volume": -0.18, "a": -0.009, "c": -0.026}, "volume_above_measured_percent": -1.3, "vCPU_hours": 0.072, "longest_run": "Our DFT code, r²SCAN+D4 relaxation (2 atoms, 8,640 k-points, 5 steps): 35 s on 4 vCPUs (Intel Xeon)"}, {"method": "r²SCAN+rVV10", "program": "our DFT code", "values": {"volume": 14.1, "a": 2.73, "c": 4.371}, "minus_measured": {"volume": -0.2, "a": -0.01, "c": -0.027}, "volume_above_measured_percent": -1.4, "vCPU_hours": 0.083, "longest_run": "Our DFT code, r²SCAN+rVV10 relaxation (2 atoms, 3,888 k-points, 6 steps): 38 s on 4 vCPUs (Intel Xeon)"}, {"method": "SCAN", "program": "VASP 6.6.1", "values": {"volume": 14.08, "a": 2.727, "c": 4.373}, "minus_measured": {"volume": -0.22, "a": -0.013, "c": -0.025}, "volume_above_measured_percent": -1.5}], "hybrid functionals": [{"method": "B3LYP", "program": "our DFT code", "values": {"volume": 14.49, "a": 2.763, "c": 4.384}, "minus_measured": {"volume": 0.19, "a": 0.023, "c": -0.014}, "volume_above_measured_percent": 1.4, "vCPU_hours": 2.3, "longest_run": "Our DFT code, B3LYP relaxation (2 atoms, 1,764 k-points, 8 steps): 4.5 min on 16 vCPUs (AMD EPYC)"}, {"method": "HSE06", "program": "our DFT code", "values": {"volume": 13.92, "a": 2.719, "c": 4.347}, "minus_measured": {"volume": -0.38, "a": -0.021, "c": -0.051}, "volume_above_measured_percent": -2.6, "vCPU_hours": 2.8, "longest_run": "Our DFT code, HSE06 relaxation (2 atoms, 1,764 k-points, 5 steps): 4.5 min on 16 vCPUs (AMD EPYC)"}, {"method": "HSE06+D3", "program": "our DFT code", "values": {"volume": 13.51, "a": 2.692, "c": 4.305}, "minus_measured": {"volume": -0.79, "a": -0.048, "c": -0.093}, "volume_above_measured_percent": -5.5, "vCPU_hours": 2.0, "longest_run": "Our DFT code, HSE06+D3 relaxation (2 atoms, 1,764 k-points, 5 steps): 2.8 min on 16 vCPUs (AMD EPYC)"}, {"method": "HSEsol", "program": "our DFT code", "values": {"volume": 13.68, "a": 2.704, "c": 4.322}, "minus_measured": {"volume": -0.62, "a": -0.036, "c": -0.076}, "volume_above_measured_percent": -4.3, "vCPU_hours": 1.7, "longest_run": "Our DFT code, HSEsol relaxation (2 atoms, 1,764 k-points, 5 steps): 2.7 min on 16 vCPUs (AMD EPYC)"}, {"method": "PBE0", "program": "our DFT code", "values": {"volume": 13.93, "a": 2.722, "c": 4.342}, "minus_measured": {"volume": -0.37, "a": -0.018, "c": -0.056}, "volume_above_measured_percent": -2.6, "vCPU_hours": 2.5, "longest_run": "Our DFT code, PBE0 relaxation (2 atoms, 1,764 k-points, 5 steps): 4.6 min on 16 vCPUs (AMD EPYC)"}, {"method": "r²SCAN0", "program": "our DFT code", "values": {"volume": 13.81, "a": 2.713, "c": 4.335}, "minus_measured": {"volume": -0.49, "a": -0.027, "c": -0.063}, "volume_above_measured_percent": -3.4, "vCPU_hours": 2.6, "longest_run": "Our DFT code, r²SCAN0 relaxation (2 atoms, 1,764 k-points, 5 steps): 3.9 min on 16 vCPUs (AMD EPYC)"}, {"method": "r²SCANh", "program": "our DFT code", "values": {"volume": 14.04, "a": 2.726, "c": 4.363}, "minus_measured": {"volume": -0.26, "a": -0.014, "c": -0.035}, "volume_above_measured_percent": -1.8, "vCPU_hours": 1.7, "longest_run": "Our DFT code, r²SCANh relaxation (2 atoms, 1,764 k-points, 5 steps): 2.8 min on 16 vCPUs (AMD EPYC)"}]}, "without_a_value": [{"methods": ["AFQMC on the volume, on r²SCAN in our DFT code"], "why": "Our set-up doesn't run it: As it's set up here, AFQMC walks closed shells at one k-point, so it takes only an insulator without moments, and this crystal isn't one."}]}